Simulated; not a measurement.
{"formula": "SnF4", "space_group": "I4/mmm", "property": "cell", "units": {"volume": "Å³ per atom", "a": "Å", "c": "Å"}, "notes": ["The measured volume is a single paper's, mostly at room temperature, and other papers' can differ from it by 1 or 2%.", "A calculated cell leaves out zero-point and thermal expansion, unless its method names them.", "The starting structure is a measured one from the Crystallography Open Database, with 5 atoms in the primitive cell.", "A method without structure_from relaxed the crystal itself. Its time sums all of its runs on this crystal, with any search of magnetic orders. A method with structure_from starts from that ground state, whose runs its time leaves out, and so does one with relaxed_again_from, which then relaxes the crystal by its own method. Runs on elements and free atoms, which many crystals share, are mostly left out too. Machines differ, so like runs' times can differ severalfold. K-points are counted before symmetry."], "notes_on_several_methods": [{"methods": ["MACE-MPA-0 (a learned potential that was trained on PBE), at its own relaxed structure and not DFT's", "PET-MAD (a learned potential that was trained on r²SCAN), at its own relaxed structure and not DFT's", "PET-OMat (a learned potential that was trained on PBE), at its own relaxed structure and not DFT's", "PET-OMATPES (a learned potential that was trained on r²SCAN), at its own relaxed structure and not DFT's"], "note": "If its parts are held together only weakly, the volume can be far off, since the energy then changes little with the gaps between them and no potential has dispersion."}], "measured": [{"quantity": "volume", "value": 13.01, "conditions": "at an unlisted temperature", "source": "Naturwissenschaften 49, 254, 1962; COD 1528582"}, {"quantity": "a", "value": 4.05, "conditions": "at an unlisted temperature", "source": "Naturwissenschaften 49, 254, 1962; COD 1528582"}, {"quantity": "c", "value": 7.93, "conditions": "at an unlisted temperature", "source": "Naturwissenschaften 49, 254, 1962; COD 1528582"}], "calculated": {"learned potentials": [{"method": "MACE-MPA-0 (a learned potential that was trained on PBE), at its own relaxed structure and not DFT's", "program": "UPET 0.3.1; MACE 0.3.16; ASE 3.30", "calculation": "a look by learned potentials", "values": {"volume": 15.15}, "minus_measured": {"volume": 2.14}, "vCPU_hours": 0.21, "longest_run": "The learned potentials MACE-MPA-0, PET-MAD, PET-OMat and PET-OMATPES, relaxation in each (16 atoms): 33 s on 4 vCPUs (AMD EPYC)", "time_is_shared_with": ["PET-MAD", "PET-OMATPES", "PET-OMat"]}, {"method": "PET-MAD (a learned potential that was trained on r²SCAN), at its own relaxed structure and not DFT's", "program": "UPET 0.3.1; MACE 0.3.16; ASE 3.30", "calculation": "a look by learned potentials", "values": {"volume": 13.24}, "minus_measured": {"volume": 0.23}, "vCPU_hours": 0.21, "longest_run": "The learned potentials MACE-MPA-0, PET-MAD, PET-OMat and PET-OMATPES, relaxation in each (16 atoms): 33 s on 4 vCPUs (AMD EPYC)", "time_is_shared_with": ["PET-OMATPES", "PET-OMat", "MACE-MPA-0"]}, {"method": "PET-OMat (a learned potential that was trained on PBE), at its own relaxed structure and not DFT's", "program": "UPET 0.3.1; MACE 0.3.16; ASE 3.30", "calculation": "a look by learned potentials", "values": {"volume": 14.87}, "minus_measured": {"volume": 1.86}, "vCPU_hours": 0.21, "longest_run": "The learned potentials MACE-MPA-0, PET-MAD, PET-OMat and PET-OMATPES, relaxation in each (16 atoms): 33 s on 4 vCPUs (AMD EPYC)", "time_is_shared_with": ["PET-MAD", "PET-OMATPES", "MACE-MPA-0"]}, {"method": "PET-OMATPES (a learned potential that was trained on r²SCAN), at its own relaxed structure and not DFT's", "program": "UPET 0.3.1; MACE 0.3.16; ASE 3.30", "calculation": "a look by learned potentials", "values": {"volume": 12.9}, "minus_measured": {"volume": -0.11}, "vCPU_hours": 0.21, "longest_run": "The learned potentials MACE-MPA-0, PET-MAD, PET-OMat and PET-OMATPES, relaxation in each (16 atoms): 33 s on 4 vCPUs (AMD EPYC)", "time_is_shared_with": ["PET-MAD", "PET-OMat", "MACE-MPA-0"]}], "the local density approximation": [{"method": "LDA", "program": "our DFT code", "values": {"volume": 12.36, "a": 4.042, "c": 7.567}, "minus_measured": {"volume": -0.65, "a": -0.008, "c": -0.363}, "volume_above_measured_percent": -5.0, "vCPU_hours": 0.026, "longest_run": "Our DFT code, LDA relaxation (5 atoms, 128 k-points, 8 steps): 6 s on 4 vCPUs (Intel Xeon)"}], "GGAs": [{"method": "BLYP", "program": "our DFT code", "caution": "Some of these results are doubtful; see the notes after them.", "values": {"volume": 16.85, "a": 4.194, "c": 9.581}, "minus_measured": {"volume": 3.84, "a": 0.144, "c": 1.651}, "volume_above_measured_percent": 29.6, "vCPU_hours": 0.033, "longest_run": "Our DFT code, BLYP relaxation (5 atoms, 128 k-points, 13 steps): 8 s on 4 vCPUs (AMD EPYC)", "notes_on_the_results": {"notes": ["Its layers, chains or molecules are all but unbound in this functional, so its volume probably depends on where the relaxation stopped."]}}, {"method": "PBE", "program": "VASP 6.6.1", "values": {"volume": 15.34, "a": 4.161, "c": 8.859}, "minus_measured": {"volume": 2.33, "a": 0.111, "c": 0.929}, "volume_above_measured_percent": 17.9}, {"method": "PBE", "program": "our DFT code", "values": {"volume": 15.26, "a": 4.161, "c": 8.81}, "minus_measured": {"volume": 2.25, "a": 0.111, "c": 0.88}, "volume_above_measured_percent": 17.3, "vCPU_hours": 0.031, "longest_run": "Our DFT code, PBE relaxation (5 atoms, 128 k-points, 11 steps): 7 s on 4 vCPUs (AMD EPYC)"}, {"method": "PBEsol", "program": "our DFT code", "values": {"volume": 13.8, "a": 4.106, "c": 8.186}, "minus_measured": {"volume": 0.79, "a": 0.056, "c": 0.256}, "volume_above_measured_percent": 6.1, "vCPU_hours": 0.031, "longest_run": "Our DFT code, PBEsol single point (5 atoms, 128 k-points, spin-polarised): 10 s on 4 vCPUs (Intel Xeon)"}, {"method": "PBEsol", "program": "VASP 6.6.1", "values": {"volume": 13.77, "a": 4.105, "c": 8.174}, "minus_measured": {"volume": 0.76, "a": 0.055, "c": 0.244}, "volume_above_measured_percent": 5.9}, {"method": "revPBE", "program": "our DFT code", "caution": "Some of these results are doubtful; see the notes after them.", "values": {"volume": 21.0}, "minus_measured": {"volume": 7.99}, "volume_above_measured_percent": 61.5, "vCPU_hours": 0.048, "longest_run": "Our DFT code, revPBE relaxation (5 atoms, 128 k-points, 19 steps): 24 s on 4 vCPUs (Intel Xeon)", "notes_on_the_results": {"notes": ["Its relaxation moved far from the starting structure, so its bonding may differ from the real crystal's.", "Its layers, chains or molecules are all but unbound in this functional, so its volume probably depends on where the relaxation stopped."]}}, {"method": "RPBE", "program": "our DFT code", "caution": "Some of these results are doubtful; see the notes after them.", "values": {"volume": 19.27, "a": 4.209, "c": 10.88}, "minus_measured": {"volume": 6.26, "a": 0.159, "c": 2.95}, "volume_above_measured_percent": 48.2, "vCPU_hours": 0.033, "longest_run": "Our DFT code, RPBE relaxation (5 atoms, 128 k-points, 15 steps): 9 s on 4 vCPUs (Intel Xeon)", "notes_on_the_results": {"notes": ["Its relaxation moved far from the starting structure, so its bonding may differ from the real crystal's.", "Its layers, chains or molecules are all but unbound in this functional, so its volume probably depends on where the relaxation stopped."]}}], "GGAs with dispersion forces": [{"method": "BEEF-vdW", "program": "VASP 6.6.1", "values": {"volume": 14.88, "a": 4.175, "c": 8.534}, "minus_measured": {"volume": 1.87, "a": 0.125, "c": 0.604}, "volume_above_measured_percent": 14.4}, {"method": "optB86b-vdW", "program": "VASP 6.6.1", "values": {"volume": 13.4, "a": 4.117, "c": 7.904}, "minus_measured": {"volume": 0.39, "a": 0.067, "c": -0.026}, "volume_above_measured_percent": 3.0}, {"method": "optB88-vdW", "program": "VASP 6.6.1", "values": {"volume": 13.38, "a": 4.123, "c": 7.87}, "minus_measured": {"volume": 0.37, "a": 0.073, "c": -0.06}, "volume_above_measured_percent": 2.9}, {"method": "PBE+D3", "program": "our DFT code", "values": {"volume": 13.99, "a": 4.139, "c": 8.168}, "minus_measured": {"volume": 0.98, "a": 0.089, "c": 0.238}, "volume_above_measured_percent": 7.6, "vCPU_hours": 0.032, "longest_run": "Our DFT code, PBE+D3 relaxation (5 atoms, 128 k-points, 9 steps): 12 s on 4 vCPUs (Intel Xeon)"}, {"method": "rev-vdW-DF2", "program": "VASP 6.6.1", "values": {"volume": 13.53, "a": 4.122, "c": 7.963}, "minus_measured": {"volume": 0.52, "a": 0.072, "c": 0.033}, "volume_above_measured_percent": 4.0}, {"method": "revPBE+D3", "program": "our DFT code", "values": {"volume": 14.36, "a": 4.162, "c": 8.293}, "minus_measured": {"volume": 1.35, "a": 0.112, "c": 0.363}, "volume_above_measured_percent": 10.4, "vCPU_hours": 0.028, "longest_run": "Our DFT code, revPBE+D3 relaxation (5 atoms, 128 k-points, 9 steps): 7 s on 4 vCPUs (Intel Xeon)"}, {"method": "rVV10", "program": "VASP 6.6.1", "values": {"volume": 13.46, "a": 4.145, "c": 7.835}, "minus_measured": {"volume": 0.45, "a": 0.095, "c": -0.095}, "volume_above_measured_percent": 3.5}, {"method": "vdW-DF-cx", "program": "VASP 6.6.1", "values": {"volume": 13.78, "a": 4.118, "c": 8.129}, "minus_measured": {"volume": 0.77, "a": 0.068, "c": 0.199}, "volume_above_measured_percent": 6.0}, {"method": "vdW-DF2", "program": "VASP 6.6.1", "values": {"volume": 14.19, "a": 4.192, "c": 8.077}, "minus_measured": {"volume": 1.18, "a": 0.142, "c": 0.147}, "volume_above_measured_percent": 9.1}, {"method": "vdW-DF3-opt2", "program": "VASP 6.6.1", "values": {"volume": 13.31, "a": 4.113, "c": 7.871}, "minus_measured": {"volume": 0.3, "a": 0.063, "c": -0.059}, "volume_above_measured_percent": 2.3}], "meta-GGAs": [{"method": "LAK", "program": "VASP 6.6.1", "values": {"volume": 12.85, "a": 4.092, "c": 7.679}, "minus_measured": {"volume": -0.16, "a": 0.042, "c": -0.251}, "volume_above_measured_percent": -1.2}, {"method": "MS2", "program": "VASP 6.6.1", "values": {"volume": 13.67, "a": 4.118, "c": 8.06}, "minus_measured": {"volume": 0.66, "a": 0.068, "c": 0.13}, "volume_above_measured_percent": 5.1}, {"method": "OFR2", "program": "VASP 6.6.1", "values": {"volume": 13.06, "a": 4.083, "c": 7.832}, "minus_measured": {"volume": 0.05, "a": 0.033, "c": -0.098}, "volume_above_measured_percent": 0.4}, {"method": "r²SCAN", "program": "our DFT code", "values": {"volume": 13.08, "a": 4.077, "c": 7.867}, "minus_measured": {"volume": 0.07, "a": 0.027, "c": -0.063}, "volume_above_measured_percent": 0.6, "vCPU_hours": 0.042, "longest_run": "Our DFT code, r²SCAN relaxation (5 atoms, 128 k-points, 7 steps): 14 s on 4 vCPUs (Intel Xeon)"}, {"method": "r²SCAN", "program": "VASP 6.6.1", "values": {"volume": 13.11, "a": 4.082, "c": 7.868}, "minus_measured": {"volume": 0.1, "a": 0.032, "c": -0.062}, "volume_above_measured_percent": 0.8}, {"method": "r²SCAN", "program": "ABINIT 10.8.3", "values": {"volume": 13.02, "a": 4.073, "c": 7.849}, "minus_measured": {"volume": 0.01, "a": 0.023, "c": -0.081}, "volume_above_measured_percent": 0.1}, {"method": "r²SCAN+D3", "program": "our DFT code", "values": {"volume": 12.86, "a": 4.069, "c": 7.768}, "minus_measured": {"volume": -0.15, "a": 0.019, "c": -0.162}, "volume_above_measured_percent": -1.1, "vCPU_hours": 0.041, "longest_run": "Our DFT code, r²SCAN+D3 single point (5 atoms, 128 k-points, spin-polarised): 12 s on 4 vCPUs (Intel Xeon)"}, {"method": "r²SCAN+D4", "program": "our DFT code", "values": {"volume": 12.87, "a": 4.069, "c": 7.774}, "minus_measured": {"volume": -0.14, "a": 0.019, "c": -0.156}, "volume_above_measured_percent": -1.0, "vCPU_hours": 0.036, "longest_run": "Our DFT code, r²SCAN+D4 relaxation (5 atoms, 128 k-points, 7 steps): 14 s on 4 vCPUs (Intel Xeon)"}, {"method": "r²SCAN+rVV10", "program": "our DFT code", "values": {"volume": 12.66, "a": 4.062, "c": 7.67}, "minus_measured": {"volume": -0.35, "a": 0.012, "c": -0.26}, "volume_above_measured_percent": -2.7, "vCPU_hours": 0.033, "longest_run": "Our DFT code, r²SCAN+rVV10 relaxation (5 atoms, 128 k-points, 7 steps): 7 s on 4 vCPUs (AMD EPYC)"}, {"method": "SCAN", "program": "VASP 6.6.1", "values": {"volume": 12.9, "a": 4.071, "c": 7.784}, "minus_measured": {"volume": -0.11, "a": 0.021, "c": -0.146}, "volume_above_measured_percent": -0.8}], "hybrid functionals": [{"method": "B3LYP", "program": "our DFT code", "values": {"volume": 14.46, "a": 4.122, "c": 8.511}, "minus_measured": {"volume": 1.45, "a": 0.072, "c": 0.581}, "volume_above_measured_percent": 11.2, "vCPU_hours": 0.17, "longest_run": "Our DFT code, B3LYP relaxation (5 atoms, 75 k-points, 8 steps): 16 s on 16 vCPUs (AMD EPYC)"}, {"method": "HSE06", "program": "our DFT code", "values": {"volume": 14.02, "a": 4.093, "c": 8.372}, "minus_measured": {"volume": 1.01, "a": 0.043, "c": 0.442}, "volume_above_measured_percent": 7.8, "vCPU_hours": 0.14, "longest_run": "Our DFT code, r²SCAN relaxation (5 atoms, 128 k-points, 7 steps): 14 s on 4 vCPUs (Intel Xeon)"}, {"method": "HSE06", "program": "VASP 6.6.1", "values": {"volume": 14.02, "a": 4.092, "c": 8.374}, "minus_measured": {"volume": 1.01, "a": 0.042, "c": 0.444}, "volume_above_measured_percent": 7.8}, {"method": "HSE06+D3", "program": "our DFT code", "values": {"volume": 13.17, "a": 4.071, "c": 7.949}, "minus_measured": {"volume": 0.16, "a": 0.021, "c": 0.019}, "volume_above_measured_percent": 1.3, "vCPU_hours": 0.096, "longest_run": "Our DFT code, HSE06+D3 relaxation (5 atoms, 75 k-points, 7 steps): 8 s on 16 vCPUs (AMD EPYC)"}, {"method": "HSEsol", "program": "our DFT code", "values": {"volume": 13.17, "a": 4.054, "c": 8.014}, "minus_measured": {"volume": 0.16, "a": 0.004, "c": 0.084}, "volume_above_measured_percent": 1.3, "vCPU_hours": 0.22, "longest_run": "Our DFT code, HSEsol relaxation (5 atoms, 75 k-points, 6 steps): 28 s on 16 vCPUs (AMD EPYC)"}, {"method": "PBE0", "program": "our DFT code", "values": {"volume": 14.01, "a": 4.092, "c": 8.367}, "minus_measured": {"volume": 1.0, "a": 0.042, "c": 0.437}, "volume_above_measured_percent": 7.7, "vCPU_hours": 0.14, "longest_run": "Our DFT code, r²SCAN relaxation (5 atoms, 128 k-points, 7 steps): 14 s on 4 vCPUs (Intel Xeon)"}, {"method": "r²SCAN0", "program": "our DFT code", "values": {"volume": 12.78, "a": 4.042, "c": 7.825}, "minus_measured": {"volume": -0.23, "a": -0.008, "c": -0.105}, "volume_above_measured_percent": -1.7, "vCPU_hours": 0.12, "longest_run": "Our DFT code, r²SCAN relaxation (5 atoms, 128 k-points, 7 steps): 14 s on 4 vCPUs (Intel Xeon)"}, {"method": "r²SCANh", "program": "our DFT code", "values": {"volume": 12.95, "a": 4.062, "c": 7.849}, "minus_measured": {"volume": -0.06, "a": 0.012, "c": -0.081}, "volume_above_measured_percent": -0.4, "vCPU_hours": 0.12, "longest_run": "Our DFT code, r²SCAN relaxation (5 atoms, 128 k-points, 7 steps): 14 s on 4 vCPUs (Intel Xeon)"}]}, "without_a_value": [{"methods": ["AM05 in VASP"], "why": "It gave no result. The electrons did not reach self-consistency."}, {"methods": ["revTPSS in VASP"], "why": "Our set-up doesn't run it."}, {"methods": ["r²SCAN-L in VASP"], "why": "Our set-up doesn't run it."}]}